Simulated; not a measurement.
{"formula": "NaBrO3", "space_group": "P2_13", "property": "formation and cohesive energy", "units": {"formation energy": "eV per atom", "cohesive energy": "eV per atom"}, "notes": ["A measured enthalpy of formation is usually for about 298 K, and from the elements in their standard states. It includes zero-point motion and the heat that the compound and its elements take up from 0 K, which a calculated formation energy leaves out.", "The measured volume is a single paper's, mostly at room temperature, and other papers' can differ from it by 1 or 2%.", "The starting structure is a measured one from the Crystallography Open Database, with 20 atoms in the primitive cell.", "A method without structure_from relaxed the crystal itself. Its time sums all of its runs on this crystal, with any search of magnetic orders. A method with structure_from starts from that ground state, whose runs its time leaves out, and so does one with relaxed_again_from, which then relaxes the crystal by its own method. Runs on elements and free atoms, which many crystals share, are mostly left out too. Machines differ, so like runs' times can differ severalfold. K-points are counted before symmetry."], "measured": [{"quantity": "enthalpy of formation", "value": -0.693, "conditions": "at 298 K, from a table of selected values, taken here to be of the form with space group P2_13", "source": "assessed by Wagman et al., NBS Technical Note 270-8, 1981", "remark": "Measured enthalpies take bromine as liquid, and the calculation as solid."}, {"quantity": "cohesive energy", "value": 2.7, "conditions": "as an enthalpy, which we made from the first enthalpy of formation above and the elements' measured enthalpies of atomisation at 298 K", "source": "for the elements, Cox et al., CODATA Key Values for Thermodynamics, 1989", "remark": "Vibrations, and the free atoms' spin–orbit coupling, usually put such a value below the cohesive energy that is calculated without them, most of all with light or with heavy elements."}], "calculated": {"the local density approximation": [{"method": "LDA", "program": "our DFT code", "notes": ["Its PAW files were made for PBE, and in tests two programs' LDA formation energies typically differed by 0.01 eV per atom, and by 0.02 in oxides."], "values": {"formation energy": -0.818}, "minus_measured": {"formation energy": -0.125}, "volume_above_measured_percent": -9.3, "vCPU_hours": 0.05, "longest_run": "Our DFT code, LDA relaxation (20 atoms, 32 k-points, 6 steps): 13 s on 4 vCPUs (AMD EPYC)"}], "GGAs": [{"method": "BLYP", "program": "our DFT code", "values": {"formation energy": -0.536}, "minus_measured": {"formation energy": 0.157}, "volume_above_measured_percent": 9.0, "vCPU_hours": 0.098, "longest_run": "Our DFT code, BLYP relaxation (20 atoms, 32 k-points, 9 steps): 34 s on 4 vCPUs (AMD EPYC)"}, {"method": "PBE", "program": "our DFT code", "values": {"formation energy": -0.573}, "minus_measured": {"formation energy": 0.12}, "volume_above_measured_percent": 5.6, "vCPU_hours": 0.15, "longest_run": "Our DFT code, PBE single point with band energies (20 atoms, 32 k-points, bands at 32 k-points): 46 s on 4 vCPUs (AMD EPYC)"}, {"method": "PBEsol", "program": "our DFT code", "values": {"formation energy": -0.64}, "minus_measured": {"formation energy": 0.053}, "volume_above_measured_percent": -1.2, "vCPU_hours": 0.074, "longest_run": "Our DFT code, PBEsol relaxation (20 atoms, 32 k-points, 5 steps): 20 s on 4 vCPUs (AMD EPYC)"}, {"method": "revPBE", "program": "our DFT code", "values": {"formation energy": -0.466}, "minus_measured": {"formation energy": 0.227}, "volume_above_measured_percent": 15.2, "vCPU_hours": 0.093, "longest_run": "Our DFT code, revPBE relaxation (20 atoms, 32 k-points, 10 steps): 39 s on 4 vCPUs (AMD EPYC)"}, {"method": "RPBE", "program": "our DFT code", "values": {"formation energy": -0.466}, "minus_measured": {"formation energy": 0.227}, "volume_above_measured_percent": 16.6, "vCPU_hours": 0.1, "longest_run": "Our DFT code, RPBE relaxation (20 atoms, 32 k-points, 10 steps): 40 s on 4 vCPUs (AMD EPYC)"}], "GGAs with dispersion forces": [{"method": "BEEF-vdW", "program": "VASP 6.6.1", "values": {"formation energy": -0.572}, "minus_measured": {"formation energy": 0.121}, "volume_above_measured_percent": 7.1}, {"method": "optB86b-vdW", "program": "VASP 6.6.1", "values": {"formation energy": -0.671}, "minus_measured": {"formation energy": 0.022}, "volume_above_measured_percent": -1.0}, {"method": "optB88-vdW", "program": "VASP 6.6.1", "values": {"formation energy": -0.695}, "minus_measured": {"formation energy": -0.002}, "volume_above_measured_percent": -1.2}, {"method": "PBE+D3", "program": "our DFT code", "values": {"formation energy": -0.634}, "minus_measured": {"formation energy": 0.059}, "volume_above_measured_percent": 0.0, "vCPU_hours": 0.16, "longest_run": "Our DFT code, PBE+D3 single point with band energies (20 atoms, 32 k-points, bands at 33 k-points): 44 s on 4 vCPUs (AMD EPYC)"}, {"method": "rev-vdW-DF2", "program": "VASP 6.6.1", "values": {"formation energy": -0.654}, "minus_measured": {"formation energy": 0.039}, "volume_above_measured_percent": -0.6}, {"method": "revPBE+D3", "program": "our DFT code", "values": {"formation energy": -0.585}, "minus_measured": {"formation energy": 0.108}, "volume_above_measured_percent": 1.9, "vCPU_hours": 0.073, "longest_run": "Our DFT code, revPBE+D3 single point with band energies (20 atoms, 32 k-points, bands at 33 k-points): 24 s on 4 vCPUs (AMD EPYC)"}, {"method": "rVV10", "program": "VASP 6.6.1", "values": {"formation energy": -0.667}, "minus_measured": {"formation energy": 0.026}, "volume_above_measured_percent": -1.0}, {"method": "vdW-DF-cx", "program": "VASP 6.6.1", "values": {"formation energy": -0.637}, "minus_measured": {"formation energy": 0.056}, "volume_above_measured_percent": 0.7}, {"method": "vdW-DF2", "program": "VASP 6.6.1", "values": {"formation energy": -0.661}, "minus_measured": {"formation energy": 0.032}, "volume_above_measured_percent": 4.0}, {"method": "vdW-DF3-opt2", "program": "VASP 6.6.1", "values": {"formation energy": -0.68}, "minus_measured": {"formation energy": 0.013}, "volume_above_measured_percent": -2.2}], "meta-GGAs": [{"method": "LAK", "program": "VASP 6.6.1", "values": {"formation energy": -0.663}, "minus_measured": {"formation energy": 0.03}, "volume_above_measured_percent": -3.4}, {"method": "MS2", "program": "VASP 6.6.1", "values": {"formation energy": -0.588}, "minus_measured": {"formation energy": 0.105}, "volume_above_measured_percent": -0.7}, {"method": "revTPSS", "program": "VASP 6.6.1", "notes": ["In our tests this functional took one or more elements, which it isn't run on, to energies that seem too low by over 0.1 eV per atom. A compound could do the same."], "values": {"formation energy": -0.537}, "minus_measured": {"formation energy": 0.156}, "volume_above_measured_percent": 3.2}, {"method": "r²SCAN", "program": "our DFT code", "values": {"formation energy": -0.613, "cohesive energy": 2.8}, "minus_measured": {"formation energy": 0.08, "cohesive energy": 0.1}, "volume_above_measured_percent": -1.6, "vCPU_hours": 0.081, "longest_run": "Our DFT code, r²SCAN single point with band energies (20 atoms, 32 k-points, bands at 33 k-points): 18 s on 4 vCPUs (AMD EPYC)"}, {"method": "r²SCAN", "program": "VASP 6.6.1", "values": {"formation energy": -0.622, "cohesive energy": 2.79}, "minus_measured": {"formation energy": 0.071, "cohesive energy": 0.09}, "volume_above_measured_percent": -2.1}, {"method": "r²SCAN+D3", "program": "our DFT code", "values": {"formation energy": -0.645}, "minus_measured": {"formation energy": 0.048}, "volume_above_measured_percent": -3.8, "vCPU_hours": 0.11, "longest_run": "Our DFT code, r²SCAN+D3 single point with band energies (20 atoms, 32 k-points, bands at 33 k-points): 27 s on 4 vCPUs (AMD EPYC)"}, {"method": "r²SCAN+D4", "program": "our DFT code", "values": {"formation energy": -0.643}, "minus_measured": {"formation energy": 0.05}, "volume_above_measured_percent": -3.3, "vCPU_hours": 0.12, "longest_run": "Our DFT code, r²SCAN+D4 relaxation (20 atoms, 32 k-points, 6 steps): 33 s on 4 vCPUs (AMD EPYC)"}, {"method": "r²SCAN+rVV10", "program": "our DFT code", "values": {"formation energy": -0.655, "cohesive energy": 2.89}, "minus_measured": {"formation energy": 0.038, "cohesive energy": 0.19}, "volume_above_measured_percent": -4.3, "vCPU_hours": 0.17, "longest_run": "Our DFT code, r²SCAN+rVV10 relaxation (20 atoms, 32 k-points, 6 steps): 53 s on 4 vCPUs (AMD EPYC)"}, {"method": "SCAN", "program": "VASP 6.6.1", "values": {"formation energy": -0.663}, "minus_measured": {"formation energy": 0.03}, "volume_above_measured_percent": -3.7}], "hybrid functionals": [{"method": "B3LYP", "program": "our DFT code", "values": {"formation energy": -0.518}, "minus_measured": {"formation energy": 0.175}, "volume_above_measured_percent": 3.7, "vCPU_hours": 0.47, "longest_run": "Our DFT code, B3LYP relaxation (20 atoms, 3×3×3 k-mesh, 5 steps): 63 s on 16 vCPUs (AMD EPYC)"}, {"method": "HSE06", "program": "our DFT code", "values": {"formation energy": -0.511}, "minus_measured": {"formation energy": 0.182}, "volume_above_measured_percent": 1.6, "vCPU_hours": 1.2, "longest_run": "Our DFT code, HSE06 relaxation (20 atoms, 3×3×3 k-mesh, 6 steps): 3.8 min on 16 vCPUs (AMD EPYC)"}, {"method": "HSE06+D3", "program": "our DFT code", "values": {"formation energy": -0.574}, "minus_measured": {"formation energy": 0.119}, "volume_above_measured_percent": -4.0, "vCPU_hours": 0.72, "longest_run": "Our DFT code, HSE06+D3 relaxation (20 atoms, 3×3×3 k-mesh, 7 steps): 81 s on 16 vCPUs (AMD EPYC)"}, {"method": "HSEsol", "program": "our DFT code", "values": {"formation energy": -0.571}, "minus_measured": {"formation energy": 0.122}, "volume_above_measured_percent": -3.4, "vCPU_hours": 0.63, "longest_run": "Our DFT code, HSEsol relaxation (20 atoms, 3×3×3 k-mesh, 5 steps): 79 s on 16 vCPUs (AMD EPYC)"}, {"method": "PBE0", "program": "our DFT code", "values": {"formation energy": -0.514}, "minus_measured": {"formation energy": 0.179}, "volume_above_measured_percent": 1.3, "vCPU_hours": 0.6, "longest_run": "Our DFT code, PBE0 relaxation (20 atoms, 3×3×3 k-mesh, 6 steps): 86 s on 16 vCPUs (AMD EPYC)"}, {"method": "r²SCAN0", "program": "our DFT code", "values": {"formation energy": -0.543}, "minus_measured": {"formation energy": 0.15}, "volume_above_measured_percent": -3.4, "vCPU_hours": 0.55, "longest_run": "Our DFT code, r²SCAN0 relaxation (20 atoms, 3×3×3 k-mesh, 5 steps): 83 s on 16 vCPUs (AMD EPYC)"}, {"method": "r²SCANh", "program": "our DFT code", "values": {"formation energy": -0.583}, "minus_measured": {"formation energy": 0.11}, "volume_above_measured_percent": -2.3, "vCPU_hours": 0.64, "longest_run": "Our DFT code, r²SCANh relaxation (20 atoms, 3×3×3 k-mesh, 5 steps): 92 s on 16 vCPUs (Intel Xeon)"}]}, "without_a_value": [{"methods": ["AM05 in VASP"], "why": "It ran, and gave no value of this that we count. Its report says: Elemental O couldn't be calculated in AM05, so there is no formation energy."}, {"methods": ["OFR2 in VASP"], "why": "Our set-up doesn't run it."}]}